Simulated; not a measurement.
{"formula": "NiO", "space_group": "Fm-3m", "property": "heat capacity and entropy", "units": {"heat capacity": "J/(K·mol of atoms)", "standard entropy": "J/(K·mol of atoms)"}, "notes": ["A measured heat capacity is at constant pressure, and so tends to lie above one at constant volume. It also includes any share of the spins and of the conduction electrons.", "A measured entropy includes any share of the spins and of the conduction electrons, and what expansion adds, which a value at a fixed volume leaves out.", "The starting structure is a measured one from the Crystallography Open Database, with 2 atoms in the primitive cell.", "The ground states with a U are in r²SCAN+U (U = 2.4 eV on Ni).", "Each ground state has the lowest of a few collinear magnetic orders, which needn't be the real crystal's.", "A method without structure_from relaxed the crystal itself. Its time sums all of its runs on this crystal, with any search of magnetic orders. A method with structure_from starts from that ground state, whose runs its time leaves out, and so does one with relaxed_again_from, which then relaxes the crystal by its own method. Runs on elements and free atoms, which many crystals share, are mostly left out too. Machines differ, so like runs' times can differ severalfold. K-points are counted before symmetry."], "measured": [{"quantity": "heat capacity", "value": 22.2, "conditions": "at 298.15 K, from several heat-capacity studies", "source": "quoted by Hummel and Thoenen, Report TM-44-14-05, 2014"}, {"quantity": "standard entropy", "value": 19, "conditions": "at 298.15 K, from heat capacities above 54 K", "source": "quoted by Archer, Journal of Physical and Chemical Reference Data, 1999"}], "calculated": {"learned potentials": [{"method": "PET-OMat", "program": "the learned potential PET-OMat", "relaxed_again_from": "r²SCAN+U", "calculation": "harmonic phonons in a learned potential", "qualified_as": {"heat capacity": "harmonic, at constant volume, on a structure that the potential relaxed and DFT didn't, at 298 K", "standard entropy": "harmonic, on a structure that the potential relaxed and DFT didn't, at 298 K"}, "values": {"heat capacity": 20.7, "standard entropy": 20.3}, "minus_measured": {"heat capacity": -1.5, "standard entropy": 1.3}, "vCPU_hours": 0.03, "longest_run": "phonopy, phonon spectrum and thermal properties from given force constants (2 atoms): 2 s on 4 vCPUs (AMD EPYC)"}, {"method": "PET-OMat, quasi-harmonic to first order, at constant pressure, on a structure that the potential relaxed and DFT didn't, at 300 K", "program": "the learned potential PET-OMat", "relaxed_again_from": "r²SCAN+U", "calculation": "quasi-harmonic phonons in a learned potential", "values": {"heat capacity": 21.1}, "minus_measured": {"heat capacity": -1.1}, "vCPU_hours": 0.037, "longest_run": "The learned potential PET-OMat, relaxation, and quasi-harmonic phonons in supercells (2-atom unit cell): 25 s on 4 vCPUs (AMD EPYC)"}], "GGAs": [{"method": "PBEsol, quasi-harmonic to first order, at constant pressure, with the electrons' part, if any, at 300 K, on the crystal relaxed again in that", "program": "The DFT code; the learned potential PET-OMat", "relaxed_again_from": "r²SCAN+U", "calculation": "quasi-harmonic phonons", "magnetic_order_of_its_ground_state": "antiferromagnetic", "notes": ["Learned potentials only chose its wavevectors and screened its stability."], "values": {"heat capacity": 21.7}, "minus_measured": {"heat capacity": -0.5}, "vCPU_hours": 5.6, "longest_run": "PBEsol single point (16 atoms, 392 k-points, spin-polarised): 4.0 min on 16 vCPUs (Intel Xeon)"}], "functionals with a Hubbard U": [{"method": "r²SCAN+U, quasi-harmonic to first order, at constant pressure, with the electrons' part, if any, at 300 K", "program": "The DFT code; the learned potential PET-OMat", "structure_from": "r²SCAN+U", "calculation": "quasi-harmonic phonons", "magnetic_order_of_its_ground_state": "antiferromagnetic", "notes": ["Learned potentials only chose its wavevectors and screened its stability."], "values": {"heat capacity": 20.5}, "minus_measured": {"heat capacity": -1.7}, "vCPU_hours": 4.2, "longest_run": "r²SCAN+U single point (16 atoms, 64 k-points, spin-polarised): 5.2 min on 4 vCPUs (Intel Xeon)"}]}, "without_a_value": [{"methods": ["quasi-harmonic phonons in a learned potential (potential: PET-MAD)", "harmonic phonons in a learned potential (potential: PET-MAD)"], "why": "Our set-up doesn't run it: PET-MAD learned from calculations without spin."}, {"methods": ["quasi-harmonic phonons in a learned potential (potential: PET-OMAD)", "harmonic phonons in a learned potential (potential: PET-OMAD)"], "why": "Our set-up doesn't run it: PET-OMAD learned from calculations without spin."}]}